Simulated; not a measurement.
{"formula": "GaAs", "space_group": "F-43m", "property": "cell", "units": {"volume": "Å³ per atom", "a": "Å"}, "notes": ["The measured volume is a single paper's, mostly at room temperature, and other papers' can differ from it by 1 or 2%.", "A calculated cell leaves out zero-point and thermal expansion, unless its method names them.", "The starting structure is a measured one from the Crystallography Open Database, with 2 atoms in the primitive cell.", "A method without structure_from relaxed the crystal itself. Its time sums all of its runs on this crystal, with any search of magnetic orders. A method with structure_from starts from that ground state, whose runs its time leaves out, and so does one with relaxed_again_from, which then relaxes the crystal by its own method. Runs on elements and free atoms, which many crystals share, are mostly left out too. Machines differ, so like runs' times can differ severalfold. K-points are counted before symmetry."], "measured": [{"quantity": "volume", "value": 22.59, "conditions": "at an unlisted temperature", "source": "Wyckoff, Crystal Structures, volume 1, 1963; COD 9008845"}, {"quantity": "a", "value": 5.654, "conditions": "at an unlisted temperature", "source": "Wyckoff, Crystal Structures, volume 1, 1963; COD 9008845"}], "calculated": {"learned potentials": [{"method": "MACE-MPA-0 (a learned potential that was trained on PBE), at its own relaxed structure and not DFT's", "program": "UPET 0.3.1; MACE 0.3.16; ASE 3.30", "calculation": "a look by learned potentials", "values": {"volume": 23.63}, "minus_measured": {"volume": 1.04}, "vCPU_hours": 0.15, "longest_run": "The learned potentials MACE-MPA-0, PET-MAD, PET-OMat and PET-OMATPES, relaxation in each (2 atoms): 41 s on 4 vCPUs (AMD EPYC)", "time_is_shared_with": ["PET-MAD", "PET-OMATPES", "PET-OMat"]}, {"method": "PET-MAD (a learned potential that was trained on r²SCAN), at its own relaxed structure and not DFT's", "program": "UPET 0.3.1; MACE 0.3.16; ASE 3.30", "calculation": "a look by learned potentials", "values": {"volume": 22.82}, "minus_measured": {"volume": 0.23}, "vCPU_hours": 0.15, "longest_run": "The learned potentials MACE-MPA-0, PET-MAD, PET-OMat and PET-OMATPES, relaxation in each (2 atoms): 41 s on 4 vCPUs (AMD EPYC)", "time_is_shared_with": ["PET-OMATPES", "PET-OMat", "MACE-MPA-0"]}, {"method": "PET-OMat (a learned potential that was trained on PBE), at its own relaxed structure and not DFT's", "program": "UPET 0.3.1; MACE 0.3.16; ASE 3.30", "calculation": "a look by learned potentials", "values": {"volume": 23.83}, "minus_measured": {"volume": 1.24}, "vCPU_hours": 0.15, "longest_run": "The learned potentials MACE-MPA-0, PET-MAD, PET-OMat and PET-OMATPES, relaxation in each (2 atoms): 41 s on 4 vCPUs (AMD EPYC)", "time_is_shared_with": ["PET-MAD", "PET-OMATPES", "MACE-MPA-0"]}, {"method": "PET-OMATPES (a learned potential that was trained on r²SCAN), at its own relaxed structure and not DFT's", "program": "UPET 0.3.1; MACE 0.3.16; ASE 3.30", "calculation": "a look by learned potentials", "values": {"volume": 22.78}, "minus_measured": {"volume": 0.19}, "vCPU_hours": 0.15, "longest_run": "The learned potentials MACE-MPA-0, PET-MAD, PET-OMat and PET-OMATPES, relaxation in each (2 atoms): 41 s on 4 vCPUs (AMD EPYC)", "time_is_shared_with": ["PET-MAD", "PET-OMat", "MACE-MPA-0"]}], "the local density approximation": [{"method": "LDA", "program": "our DFT code", "values": {"volume": 21.98, "a": 5.602}, "minus_measured": {"volume": -0.61, "a": -0.052}, "volume_above_measured_percent": -2.7, "vCPU_hours": 0.024, "longest_run": "Our DFT code, LDA single point with band energies (2 atoms, 8×8×8 k-mesh, bands at 108 k-points): 8 s on 4 vCPUs (Intel Xeon)"}], "GGAs": [{"method": "AM05", "program": "VASP 6.6.1", "values": {"volume": 22.77, "a": 5.669}, "minus_measured": {"volume": 0.18, "a": 0.015}, "volume_above_measured_percent": 0.8}, {"method": "BLYP", "program": "our DFT code", "values": {"volume": 25.14, "a": 5.859}, "minus_measured": {"volume": 2.55, "a": 0.205}, "volume_above_measured_percent": 11.3, "vCPU_hours": 0.11, "longest_run": "Our DFT code, BLYP relaxation (2 atoms, 16×16×16 k-mesh, 4 steps): 56 s on 4 vCPUs (Intel Xeon)"}, {"method": "PBE", "program": "VASP 6.6.1", "values": {"volume": 23.67, "a": 5.742}, "minus_measured": {"volume": 1.08, "a": 0.088}, "volume_above_measured_percent": 4.8}, {"method": "PBE", "program": "our DFT code", "values": {"volume": 23.69, "a": 5.744}, "minus_measured": {"volume": 1.1, "a": 0.09}, "volume_above_measured_percent": 4.9, "vCPU_hours": 0.029, "longest_run": "Our DFT code, PBE relaxation (2 atoms, 7×7×7 k-mesh, 5 steps): 9 s on 4 vCPUs (Intel Xeon)"}, {"method": "PBEsol", "program": "our DFT code", "values": {"volume": 22.65, "a": 5.658}, "minus_measured": {"volume": 0.06, "a": 0.004}, "volume_above_measured_percent": 0.2, "vCPU_hours": 0.02, "longest_run": "Our DFT code, PBEsol single point (2 atoms, 6×6×6 k-mesh, spin-polarised): 5 s on 4 vCPUs (Intel Xeon)"}, {"method": "PBEsol", "program": "VASP 6.6.1", "values": {"volume": 22.68, "a": 5.661}, "minus_measured": {"volume": 0.09, "a": 0.007}, "volume_above_measured_percent": 0.4}, {"method": "revPBE", "program": "our DFT code", "values": {"volume": 24.24, "a": 5.788}, "minus_measured": {"volume": 1.65, "a": 0.134}, "volume_above_measured_percent": 7.3, "vCPU_hours": 0.048, "longest_run": "Our DFT code, revPBE relaxation (2 atoms, 16×16×16 k-mesh, 3 steps): 12 s on 4 vCPUs (Intel Xeon)"}, {"method": "RPBE", "program": "our DFT code", "values": {"volume": 24.45, "a": 5.805}, "minus_measured": {"volume": 1.86, "a": 0.151}, "volume_above_measured_percent": 8.2, "vCPU_hours": 0.043, "longest_run": "Our DFT code, RPBE relaxation (2 atoms, 16×16×16 k-mesh, 3 steps): 12 s on 4 vCPUs (Intel Xeon)"}, {"method": "PBEsol, at 300 K with vibrations, on the crystal relaxed again in that", "program": "Our DFT code; the learned potential PET-OMAD; the learned potential PET-MAD; the learned potential PET-OMat", "relaxed_again_from": "r²SCAN", "calculation": "quasi-harmonic phonons", "notes": ["Learned potentials only chose its wavevectors and screened its stability."], "values": {"volume": 22.81}, "details": {"volume": "and 22.65 without them"}, "minus_measured": {"volume": 0.22}, "vCPU_hours": 3.4, "longest_run": "Our DFT code, PBEsol single point (12 atoms, 200 k-points): 67 s on 16 vCPUs (Intel Xeon)"}], "GGAs with dispersion forces": [{"method": "BEEF-vdW", "program": "VASP 6.6.1", "values": {"volume": 24.22, "a": 5.787}, "minus_measured": {"volume": 1.63, "a": 0.133}, "volume_above_measured_percent": 7.2}, {"method": "optB86b-vdW", "program": "VASP 6.6.1", "values": {"volume": 23.19, "a": 5.704}, "minus_measured": {"volume": 0.6, "a": 0.05}, "volume_above_measured_percent": 2.7}, {"method": "optB88-vdW", "program": "VASP 6.6.1", "values": {"volume": 23.58, "a": 5.735}, "minus_measured": {"volume": 0.99, "a": 0.081}, "volume_above_measured_percent": 4.4}, {"method": "PBE+D3", "program": "our DFT code", "values": {"volume": 22.84, "a": 5.675}, "minus_measured": {"volume": 0.25, "a": 0.021}, "volume_above_measured_percent": 1.1, "vCPU_hours": 0.014, "longest_run": "Our DFT code, PBE+D3 relaxation (2 atoms, 7×7×7 k-mesh, 3 steps): 6 s on 4 vCPUs (Intel Xeon)"}, {"method": "rev-vdW-DF2", "program": "VASP 6.6.1", "values": {"volume": 23.3, "a": 5.713}, "minus_measured": {"volume": 0.71, "a": 0.059}, "volume_above_measured_percent": 3.1}, {"method": "revPBE+D3", "program": "our DFT code", "values": {"volume": 22.54, "a": 5.65}, "minus_measured": {"volume": -0.05, "a": -0.004}, "volume_above_measured_percent": -0.2, "vCPU_hours": 0.023, "longest_run": "Our DFT code, revPBE+D3 single point with band energies (2 atoms, 8×8×8 k-mesh, bands at 9 k-points): 5 s on 4 vCPUs (Intel Xeon)"}, {"method": "rVV10", "program": "VASP 6.6.1", "values": {"volume": 24.18, "a": 5.783}, "minus_measured": {"volume": 1.59, "a": 0.129}, "volume_above_measured_percent": 7.0}, {"method": "vdW-DF-cx", "program": "VASP 6.6.1", "values": {"volume": 22.83, "a": 5.673}, "minus_measured": {"volume": 0.24, "a": 0.019}, "volume_above_measured_percent": 1.0}, {"method": "vdW-DF2", "program": "VASP 6.6.1", "values": {"volume": 26.04, "a": 5.928}, "minus_measured": {"volume": 3.45, "a": 0.274}, "volume_above_measured_percent": 15.3}, {"method": "vdW-DF3-opt2", "program": "VASP 6.6.1", "values": {"volume": 23.19, "a": 5.704}, "minus_measured": {"volume": 0.6, "a": 0.05}, "volume_above_measured_percent": 2.7}], "meta-GGAs": [{"method": "LAK", "program": "VASP 6.6.1", "values": {"volume": 23.86, "a": 5.758}, "minus_measured": {"volume": 1.27, "a": 0.104}, "volume_above_measured_percent": 5.6}, {"method": "MS2", "program": "VASP 6.6.1", "values": {"volume": 22.63, "a": 5.657}, "minus_measured": {"volume": 0.04, "a": 0.003}, "volume_above_measured_percent": 0.2}, {"method": "OFR2", "program": "VASP 6.6.1", "values": {"volume": 22.51, "a": 5.647}, "minus_measured": {"volume": -0.08, "a": -0.007}, "volume_above_measured_percent": -0.4}, {"method": "revTPSS", "program": "VASP 6.6.1", "values": {"volume": 22.85, "a": 5.675}, "minus_measured": {"volume": 0.26, "a": 0.021}, "volume_above_measured_percent": 1.1}, {"method": "r²SCAN", "program": "our DFT code", "values": {"volume": 22.74, "a": 5.666}, "minus_measured": {"volume": 0.15, "a": 0.012}, "volume_above_measured_percent": 0.7, "vCPU_hours": 0.013, "longest_run": "Our DFT code, r²SCAN relaxation (2 atoms, 7×7×7 k-mesh, 4 steps): 4 s on 4 vCPUs (Intel Xeon)"}, {"method": "r²SCAN", "program": "VASP 6.6.1", "values": {"volume": 22.78, "a": 5.67}, "minus_measured": {"volume": 0.19, "a": 0.016}, "volume_above_measured_percent": 0.8}, {"method": "r²SCAN", "program": "ABINIT 10.8.3", "values": {"volume": 22.73, "a": 5.666}, "minus_measured": {"volume": 0.14, "a": 0.012}, "volume_above_measured_percent": 0.6}, {"method": "r²SCAN+D3", "program": "our DFT code", "values": {"volume": 22.41, "a": 5.639}, "minus_measured": {"volume": -0.18, "a": -0.015}, "volume_above_measured_percent": -0.8, "vCPU_hours": 0.038, "longest_run": "Our DFT code, r²SCAN+D3 relaxation (2 atoms, 7×7×7 k-mesh, 4 steps): 13 s on 4 vCPUs (Intel Xeon)"}, {"method": "r²SCAN+D4", "program": "our DFT code", "values": {"volume": 22.46, "a": 5.643}, "minus_measured": {"volume": -0.13, "a": -0.011}, "volume_above_measured_percent": -0.6, "vCPU_hours": 0.029, "longest_run": "Our DFT code, r²SCAN+D4 single point (2 atoms, 6×6×6 k-mesh, spin-polarised): 9 s on 4 vCPUs (Intel Xeon)"}, {"method": "r²SCAN+rVV10", "program": "our DFT code", "values": {"volume": 22.5, "a": 5.646}, "minus_measured": {"volume": -0.09, "a": -0.008}, "volume_above_measured_percent": -0.4, "vCPU_hours": 0.046, "longest_run": "Our DFT code, r²SCAN+rVV10 relaxation (2 atoms, 7×7×7 k-mesh, 4 steps): 20 s on 4 vCPUs (Intel Xeon)"}, {"method": "r²SCAN-L", "program": "VASP 6.6.1", "values": {"volume": 23.07, "a": 5.693}, "minus_measured": {"volume": 0.48, "a": 0.039}, "volume_above_measured_percent": 2.1}, {"method": "SCAN", "program": "VASP 6.6.1", "values": {"volume": 22.67, "a": 5.661}, "minus_measured": {"volume": 0.08, "a": 0.007}, "volume_above_measured_percent": 0.3}, {"method": "r²SCAN, at 300 K with vibrations", "program": "Our DFT code; the learned potential PET-OMAD; the learned potential PET-MAD; the learned potential PET-OMat", "structure_from": "r²SCAN", "calculation": "quasi-harmonic phonons", "notes": ["Learned potentials only chose its wavevectors and screened its stability."], "values": {"volume": 22.9}, "details": {"volume": "and 22.74 without them"}, "minus_measured": {"volume": 0.31}, "vCPU_hours": 5.3, "longest_run": "Our DFT code, r²SCAN single point (12 atoms, 200 k-points): 81 s on 16 vCPUs (Intel Xeon)"}], "hybrid functionals": [{"method": "B3LYP", "program": "our DFT code", "values": {"volume": 23.92, "a": 5.763}, "minus_measured": {"volume": 1.33, "a": 0.109}, "volume_above_measured_percent": 5.9, "vCPU_hours": 0.21, "longest_run": "Our DFT code, B3LYP single point (2 atoms, 7×7×7 k-mesh): 23 s on 16 vCPUs (Intel Xeon)"}, {"method": "HSE06", "program": "our DFT code", "values": {"volume": 22.92, "a": 5.681}, "minus_measured": {"volume": 0.33, "a": 0.027}, "volume_above_measured_percent": 1.4, "vCPU_hours": 0.34, "longest_run": "Our DFT code, HSE06 relaxation (2 atoms, 6×6×6 k-mesh, 3 steps): 58 s on 16 vCPUs (Intel Xeon)"}, {"method": "HSE06", "program": "VASP 6.6.1", "values": {"volume": 22.94, "a": 5.683}, "minus_measured": {"volume": 0.35, "a": 0.029}, "volume_above_measured_percent": 1.5}, {"method": "HSE06+D3", "program": "our DFT code", "values": {"volume": 22.08, "a": 5.611}, "minus_measured": {"volume": -0.51, "a": -0.043}, "volume_above_measured_percent": -2.3, "vCPU_hours": 0.16, "longest_run": "Our DFT code, r²SCAN+rVV10 relaxation (2 atoms, 7×7×7 k-mesh, 4 steps): 20 s on 4 vCPUs (Intel Xeon)"}, {"method": "HSEsol", "program": "our DFT code", "values": {"volume": 22.29, "a": 5.629}, "minus_measured": {"volume": -0.3, "a": -0.025}, "volume_above_measured_percent": -1.3, "vCPU_hours": 0.13, "longest_run": "Our DFT code, HSEsol relaxation (2 atoms, 6×6×6 k-mesh, 4 steps): 18 s on 16 vCPUs (Intel Xeon)"}, {"method": "PBE0", "program": "our DFT code", "values": {"volume": 22.86, "a": 5.676}, "minus_measured": {"volume": 0.27, "a": 0.022}, "volume_above_measured_percent": 1.2, "vCPU_hours": 0.14, "longest_run": "Our DFT code, PBE0 relaxation (2 atoms, 6×6×6 k-mesh, 3 steps): 15 s on 16 vCPUs (Intel Xeon)"}, {"method": "r²SCAN0", "program": "our DFT code", "values": {"volume": 22.43, "a": 5.641}, "minus_measured": {"volume": -0.16, "a": -0.013}, "volume_above_measured_percent": -0.7, "vCPU_hours": 0.46, "longest_run": "Our DFT code, r²SCAN0 relaxation (2 atoms, 6×6×6 k-mesh, 3 steps): 59 s on 16 vCPUs (Intel Xeon)"}, {"method": "r²SCANh", "program": "our DFT code", "values": {"volume": 22.61, "a": 5.656}, "minus_measured": {"volume": 0.02, "a": 0.002}, "volume_above_measured_percent": 0.1, "vCPU_hours": 0.11, "longest_run": "Our DFT code, r²SCANh relaxation (2 atoms, 6×6×6 k-mesh, 3 steps): 12 s on 16 vCPUs (Intel Xeon)"}], "quantum Monte Carlo and coupled clusters": [{"method": "AFQMC", "program": "Our DFT code; VASP 6.6.1", "structure_from": "r²SCAN", "calculation": "AFQMC on the volume", "qualified_as": {"volume": "in a supercell of 8 atoms, carried to the infinite crystal by the RPA"}, "uncertainty_of_the_calculation": {"volume": 0.24}, "notes": ["Our DFT code calculated the energy by auxiliary-field quantum Monte Carlo (AFQMC) at 20.58, 22.74 and 25.13 Å³ per atom, in a supercell of 8 atoms at one k-point, with a basis made from PBEsol's orbitals. VASP carried it to the infinite crystal by the random-phase approximation (RPA) on Hartree–Fock orbitals.", "Correlation in the outer cores of Al and As is left out here, and in tests with the RPA that omission enlarged three compounds' volumes by 0.7 to 2.5%."], "values": {"volume": 22.54}, "minus_measured": {"volume": -0.05}}]}}